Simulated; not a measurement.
{"formula": "TlSe", "space_group": "I4/mcm", "property": "cell", "units": {"volume": "Å³ per atom", "a": "Å", "c": "Å"}, "notes": ["The measured volume is a single paper's, mostly at room temperature, and other papers' can differ from it by 1 or 2%.", "A calculated cell leaves out zero-point and thermal expansion, unless its method names them.", "The starting structure is a measured one from the Crystallography Open Database, with 8 atoms in the primitive cell.", "A method without structure_from relaxed the crystal itself. Its time sums all of its runs on this crystal, with any search of magnetic orders. A method with structure_from starts from that ground state, whose runs its time leaves out, and so does one with relaxed_again_from, which then relaxes the crystal by its own method. Runs on elements and free atoms, which many crystals share, are mostly left out too. Machines differ, so like runs' times can differ severalfold. K-points are counted before symmetry."], "measured": [{"quantity": "volume", "value": 28.02, "conditions": "at an unlisted temperature", "source": "Bradtmöller et al., Zeitschrift für anorganische und allgemeine Chemie 620, 1073, 1994; COD 1523293"}, {"quantity": "a", "value": 8.02, "conditions": "at an unlisted temperature", "source": "Bradtmöller et al., Zeitschrift für anorganische und allgemeine Chemie 620, 1073, 1994; COD 1523293"}, {"quantity": "c", "value": 6.971, "conditions": "at an unlisted temperature", "source": "Bradtmöller et al., Zeitschrift für anorganische und allgemeine Chemie 620, 1073, 1994; COD 1523293"}], "calculated": {"learned potentials": [{"method": "MACE-MPA-0 (a learned potential that was trained on PBE), at its own relaxed structure and not DFT's", "program": "UPET 0.3.1; MACE 0.3.16; ASE 3.30", "calculation": "a look by learned potentials", "values": {"volume": 31.09}, "minus_measured": {"volume": 3.07}, "vCPU_hours": 0.7, "longest_run": "The learned potentials MACE-MPA-0, PET-MAD, PET-OMat and PET-OMATPES, relaxation in each (28 atoms): 2.3 min on 4 vCPUs (AMD EPYC)", "time_is_shared_with": ["PET-MAD", "PET-OMATPES", "PET-OMat"]}, {"method": "PET-MAD (a learned potential that was trained on r²SCAN), at its own relaxed structure and not DFT's", "program": "UPET 0.3.1; MACE 0.3.16; ASE 3.30", "calculation": "a look by learned potentials", "values": {"volume": 29.54}, "minus_measured": {"volume": 1.52}, "vCPU_hours": 0.7, "longest_run": "The learned potentials MACE-MPA-0, PET-MAD, PET-OMat and PET-OMATPES, relaxation in each (28 atoms): 2.3 min on 4 vCPUs (AMD EPYC)", "time_is_shared_with": ["PET-OMATPES", "PET-OMat", "MACE-MPA-0"]}, {"method": "PET-OMat (a learned potential that was trained on PBE), at its own relaxed structure and not DFT's", "program": "UPET 0.3.1; MACE 0.3.16; ASE 3.30", "calculation": "a look by learned potentials", "values": {"volume": 30.38}, "minus_measured": {"volume": 2.36}, "vCPU_hours": 0.7, "longest_run": "The learned potentials MACE-MPA-0, PET-MAD, PET-OMat and PET-OMATPES, relaxation in each (28 atoms): 2.3 min on 4 vCPUs (AMD EPYC)", "time_is_shared_with": ["PET-MAD", "PET-OMATPES", "MACE-MPA-0"]}, {"method": "PET-OMATPES (a learned potential that was trained on r²SCAN), at its own relaxed structure and not DFT's", "program": "UPET 0.3.1; MACE 0.3.16; ASE 3.30", "calculation": "a look by learned potentials", "values": {"volume": 29.36}, "minus_measured": {"volume": 1.34}, "vCPU_hours": 0.7, "longest_run": "The learned potentials MACE-MPA-0, PET-MAD, PET-OMat and PET-OMATPES, relaxation in each (28 atoms): 2.3 min on 4 vCPUs (AMD EPYC)", "time_is_shared_with": ["PET-MAD", "PET-OMat", "MACE-MPA-0"]}], "the local density approximation": [{"method": "LDA", "program": "our DFT code", "values": {"volume": 26.22, "a": 7.809, "c": 6.88}, "minus_measured": {"volume": -1.8, "a": -0.211, "c": -0.091}, "volume_above_measured_percent": -6.4, "vCPU_hours": 0.27, "longest_run": "Our DFT code, LDA relaxation (8 atoms, 5×5×5 k-mesh, 6 steps): 31 s on 4 vCPUs (AMD EPYC)"}], "GGAs": [{"method": "AM05", "program": "VASP 6.6.1", "values": {"volume": 28.47, "a": 8.063, "c": 7.007}, "minus_measured": {"volume": 0.45, "a": 0.043, "c": 0.036}, "volume_above_measured_percent": 1.6}, {"method": "BLYP", "program": "our DFT code", "values": {"volume": 34.34, "a": 8.626, "c": 7.383}, "minus_measured": {"volume": 6.32, "a": 0.606, "c": 0.412}, "volume_above_measured_percent": 22.5, "vCPU_hours": 0.13, "longest_run": "Our DFT code, BLYP relaxation (8 atoms, 72 k-points, 9 steps): 49 s on 4 vCPUs (AMD EPYC)"}, {"method": "PBE", "program": "VASP 6.6.1", "values": {"volume": 30.45, "a": 8.254, "c": 7.152}, "minus_measured": {"volume": 2.43, "a": 0.234, "c": 0.181}, "volume_above_measured_percent": 8.7}, {"method": "PBE", "program": "our DFT code", "values": {"volume": 30.45, "a": 8.254, "c": 7.151}, "minus_measured": {"volume": 2.43, "a": 0.234, "c": 0.18}, "volume_above_measured_percent": 8.6, "vCPU_hours": 0.15, "longest_run": "Our DFT code, PBE relaxation (8 atoms, 192 k-points, 4 steps): 34 s on 4 vCPUs (Intel Xeon)"}, {"method": "PBEsol", "program": "our DFT code", "values": {"volume": 27.51, "a": 7.947, "c": 6.968}, "minus_measured": {"volume": -0.51, "a": -0.073, "c": -0.003}, "volume_above_measured_percent": -1.9, "vCPU_hours": 0.27, "longest_run": "Our DFT code, PBEsol relaxation (8 atoms, 72 k-points, 7 steps): 28 s on 4 vCPUs (AMD EPYC)"}, {"method": "PBEsol", "program": "VASP 6.6.1", "values": {"volume": 27.56, "a": 7.955, "c": 6.968}, "minus_measured": {"volume": -0.46, "a": -0.065, "c": -0.003}, "volume_above_measured_percent": -1.7}, {"method": "revPBE", "program": "our DFT code", "values": {"volume": 32.49, "a": 8.463, "c": 7.259}, "minus_measured": {"volume": 4.47, "a": 0.443, "c": 0.288}, "volume_above_measured_percent": 16.0, "vCPU_hours": 0.11, "longest_run": "Our DFT code, revPBE relaxation (8 atoms, 72 k-points, 9 steps): 42 s on 4 vCPUs (AMD EPYC)"}, {"method": "RPBE", "program": "our DFT code", "values": {"volume": 33.4, "a": 8.553, "c": 7.304}, "minus_measured": {"volume": 5.38, "a": 0.533, "c": 0.333}, "volume_above_measured_percent": 19.2, "vCPU_hours": 0.094, "longest_run": "Our DFT code, RPBE relaxation (8 atoms, 72 k-points, 9 steps): 34 s on 4 vCPUs (AMD EPYC)"}], "GGAs with dispersion forces": [{"method": "BEEF-vdW", "program": "VASP 6.6.1", "values": {"volume": 31.45, "a": 8.336, "c": 7.242}, "minus_measured": {"volume": 3.43, "a": 0.316, "c": 0.271}, "volume_above_measured_percent": 12.2}, {"method": "optB86b-vdW", "program": "VASP 6.6.1", "values": {"volume": 28.48, "a": 8.031, "c": 7.064}, "minus_measured": {"volume": 0.46, "a": 0.011, "c": 0.093}, "volume_above_measured_percent": 1.6}, {"method": "optB88-vdW", "program": "VASP 6.6.1", "values": {"volume": 29.38, "a": 8.119, "c": 7.132}, "minus_measured": {"volume": 1.36, "a": 0.099, "c": 0.161}, "volume_above_measured_percent": 4.8}, {"method": "PBE+D3", "program": "our DFT code", "values": {"volume": 28.2, "a": 8.007, "c": 7.037}, "minus_measured": {"volume": 0.18, "a": -0.013, "c": 0.066}, "volume_above_measured_percent": 0.6, "vCPU_hours": 0.23, "longest_run": "Our DFT code, PBE+D3 relaxation (8 atoms, 72 k-points, 8 steps): 28 s on 4 vCPUs (Intel Xeon)"}, {"method": "rev-vdW-DF2", "program": "VASP 6.6.1", "values": {"volume": 28.71, "a": 8.056, "c": 7.077}, "minus_measured": {"volume": 0.69, "a": 0.036, "c": 0.106}, "volume_above_measured_percent": 2.4}, {"method": "revPBE+D3", "program": "our DFT code", "values": {"volume": 27.85, "a": 7.965, "c": 7.024}, "minus_measured": {"volume": -0.17, "a": -0.055, "c": 0.053}, "volume_above_measured_percent": -0.6, "vCPU_hours": 0.3, "longest_run": "Our DFT code, revPBE+D3 single point with band energies (8 atoms, 192 k-points, bands at 351 k-points): 27 s on 16 vCPUs (AMD EPYC)"}, {"method": "rVV10", "program": "VASP 6.6.1", "values": {"volume": 29.89, "a": 8.162, "c": 7.179}, "minus_measured": {"volume": 1.87, "a": 0.142, "c": 0.208}, "volume_above_measured_percent": 6.7}, {"method": "vdW-DF-cx", "program": "VASP 6.6.1", "values": {"volume": 27.63, "a": 7.942, "c": 7.009}, "minus_measured": {"volume": -0.39, "a": -0.078, "c": 0.038}, "volume_above_measured_percent": -1.4}, {"method": "vdW-DF2", "program": "VASP 6.6.1", "values": {"volume": 33.68, "a": 8.508, "c": 7.445}, "minus_measured": {"volume": 5.66, "a": 0.488, "c": 0.474}, "volume_above_measured_percent": 20.2}, {"method": "vdW-DF3-opt2", "program": "VASP 6.6.1", "values": {"volume": 28.4, "a": 8.024, "c": 7.058}, "minus_measured": {"volume": 0.38, "a": 0.004, "c": 0.087}, "volume_above_measured_percent": 1.3}], "meta-GGAs": [{"method": "LAK", "program": "VASP 6.6.1", "values": {"volume": 32.04, "a": 8.402, "c": 7.261}, "minus_measured": {"volume": 4.02, "a": 0.382, "c": 0.29}, "volume_above_measured_percent": 14.3}, {"method": "MS2", "program": "VASP 6.6.1", "values": {"volume": 28.33, "a": 8.043, "c": 7.006}, "minus_measured": {"volume": 0.31, "a": 0.023, "c": 0.035}, "volume_above_measured_percent": 1.1}, {"method": "OFR2", "program": "VASP 6.6.1", "values": {"volume": 28.01, "a": 7.997, "c": 7.009}, "minus_measured": {"volume": -0.01, "a": -0.023, "c": 0.038}, "volume_above_measured_percent": 0.0}, {"method": "revTPSS", "program": "VASP 6.6.1", "values": {"volume": 28.15, "a": 8.014, "c": 7.014}, "minus_measured": {"volume": 0.13, "a": -0.006, "c": 0.043}, "volume_above_measured_percent": 0.5}, {"method": "r²SCAN", "program": "our DFT code", "values": {"volume": 29.38, "a": 8.147, "c": 7.083}, "minus_measured": {"volume": 1.36, "a": 0.127, "c": 0.112}, "volume_above_measured_percent": 4.8, "vCPU_hours": 0.16, "longest_run": "Our DFT code, r²SCAN relaxation (8 atoms, 192 k-points, 4 steps): 35 s on 4 vCPUs (AMD EPYC)"}, {"method": "r²SCAN", "program": "VASP 6.6.1", "values": {"volume": 29.37, "a": 8.146, "c": 7.082}, "minus_measured": {"volume": 1.35, "a": 0.126, "c": 0.111}, "volume_above_measured_percent": 4.8}, {"method": "r²SCAN", "program": "ABINIT 10.8.3", "values": {"volume": 29.4, "a": 8.146, "c": 7.087}, "minus_measured": {"volume": 1.38, "a": 0.126, "c": 0.116}, "volume_above_measured_percent": 4.9}, {"method": "r²SCAN+D3", "program": "our DFT code", "values": {"volume": 28.48, "a": 8.048, "c": 7.037}, "minus_measured": {"volume": 0.46, "a": 0.028, "c": 0.066}, "volume_above_measured_percent": 1.6, "vCPU_hours": 0.18, "longest_run": "Our DFT code, r²SCAN+D3 relaxation (8 atoms, 192 k-points, 4 steps): 40 s on 4 vCPUs (AMD EPYC)"}, {"method": "r²SCAN+D4", "program": "our DFT code", "values": {"volume": 29.47, "a": 8.141, "c": 7.115}, "minus_measured": {"volume": 1.45, "a": 0.121, "c": 0.144}, "volume_above_measured_percent": 5.2, "vCPU_hours": 0.18, "longest_run": "Our DFT code, r²SCAN+D4 relaxation (8 atoms, 192 k-points, 4 steps): 39 s on 4 vCPUs (AMD EPYC)"}, {"method": "r²SCAN+rVV10", "program": "our DFT code", "values": {"volume": 28.27, "a": 8.023, "c": 7.027}, "minus_measured": {"volume": 0.25, "a": 0.003, "c": 0.056}, "volume_above_measured_percent": 0.9, "vCPU_hours": 0.36, "longest_run": "Our DFT code, r²SCAN+rVV10 relaxation (8 atoms, 72 k-points, 6 steps): 68 s on 4 vCPUs (AMD EPYC)"}, {"method": "r²SCAN-L", "program": "VASP 6.6.1", "values": {"volume": 29.68, "a": 8.159, "c": 7.132}, "minus_measured": {"volume": 1.66, "a": 0.139, "c": 0.161}, "volume_above_measured_percent": 5.9}, {"method": "SCAN", "program": "VASP 6.6.1", "values": {"volume": 28.95, "a": 8.106, "c": 7.049}, "minus_measured": {"volume": 0.93, "a": 0.086, "c": 0.078}, "volume_above_measured_percent": 3.3}], "hybrid functionals": [{"method": "B3LYP", "program": "our DFT code", "values": {"volume": 32.75, "a": 8.494, "c": 7.261}, "minus_measured": {"volume": 4.73, "a": 0.474, "c": 0.29}, "volume_above_measured_percent": 16.9, "vCPU_hours": 1.9, "longest_run": "Our DFT code, B3LYP single point with band energies (8 atoms, 4×4×4 k-mesh, bands at 4 k-points): 3.1 min on 16 vCPUs (Intel Xeon)"}, {"method": "HSE06", "program": "our DFT code", "values": {"volume": 29.58, "a": 8.182, "c": 7.072}, "minus_measured": {"volume": 1.56, "a": 0.162, "c": 0.101}, "volume_above_measured_percent": 5.6, "vCPU_hours": 1.4, "longest_run": "Our DFT code, HSE06 relaxation (8 atoms, 32 k-points, 5 steps): 2.6 min on 16 vCPUs (AMD EPYC)"}, {"method": "HSE06", "program": "VASP 6.6.1", "values": {"volume": 29.69, "a": 8.194, "c": 7.074}, "minus_measured": {"volume": 1.67, "a": 0.174, "c": 0.103}, "volume_above_measured_percent": 5.9}, {"method": "HSE06+D3", "program": "our DFT code", "values": {"volume": 26.93, "a": 7.887, "c": 6.928}, "minus_measured": {"volume": -1.09, "a": -0.133, "c": -0.043}, "volume_above_measured_percent": -3.9, "vCPU_hours": 2.0, "longest_run": "Our DFT code, HSE06+D3 relaxation (8 atoms, 32 k-points, 5 steps): 2.5 min on 16 vCPUs (AMD EPYC)"}, {"method": "HSEsol", "program": "our DFT code", "values": {"volume": 27.69, "a": 7.982, "c": 6.953}, "minus_measured": {"volume": -0.33, "a": -0.038, "c": -0.018}, "volume_above_measured_percent": -1.2, "vCPU_hours": 2.5, "longest_run": "Our DFT code, HSEsol relaxation (8 atoms, 32 k-points, 6 steps): 3.4 min on 16 vCPUs (AMD EPYC)"}, {"method": "PBE0", "program": "our DFT code", "values": {"volume": 29.51, "a": 8.173, "c": 7.068}, "minus_measured": {"volume": 1.49, "a": 0.153, "c": 0.097}, "volume_above_measured_percent": 5.3, "vCPU_hours": 1.4, "longest_run": "Our DFT code, PBE0 relaxation (8 atoms, 32 k-points, 5 steps): 3.0 min on 16 vCPUs (AMD EPYC)"}, {"method": "r²SCAN0", "program": "our DFT code", "values": {"volume": 29.09, "a": 8.132, "c": 7.04}, "minus_measured": {"volume": 1.07, "a": 0.112, "c": 0.069}, "volume_above_measured_percent": 3.8, "vCPU_hours": 1.2, "longest_run": "Our DFT code, r²SCAN0 relaxation (8 atoms, 32 k-points, 5 steps): 2.0 min on 16 vCPUs (Intel Xeon)"}, {"method": "r²SCANh", "program": "our DFT code", "values": {"volume": 29.22, "a": 8.137, "c": 7.06}, "minus_measured": {"volume": 1.2, "a": 0.117, "c": 0.089}, "volume_above_measured_percent": 4.3, "vCPU_hours": 0.86, "longest_run": "Our DFT code, r²SCANh relaxation (8 atoms, 32 k-points, 4 steps): 1.9 min on 16 vCPUs (AMD EPYC)"}]}}